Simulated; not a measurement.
{"formula": "VBO3", "space_group": "R-3c", "property": "cell", "units": {"volume": "Å³ per atom", "a": "Å", "c": "Å"}, "notes": ["The measured volume is a single paper's, mostly at room temperature, and other papers' can differ from it by 1 or 2%.", "A calculated cell leaves out zero-point and thermal expansion, unless its method names them.", "The starting structure is a measured one from the Crystallography Open Database, with 10 atoms in the primitive cell.", "The ground states with a U are in r²SCAN+U (U = 1 eV on V) and PBE+U (U = 2.4 eV on V).", "Each ground state has the lowest of a few collinear magnetic orders, which needn't be the real crystal's.", "A method without structure_from relaxed the crystal itself. Its time sums all of its runs on this crystal, with any search of magnetic orders. A method with structure_from starts from that ground state, whose runs its time leaves out, and so does one with relaxed_again_from, which then relaxes the crystal by its own method. Runs on elements and free atoms, which many crystals share, are mostly left out too. Machines differ, so like runs' times can differ severalfold. K-points are counted before symmetry."], "notes_on_several_methods": [{"methods": ["LDA", "AM05", "BLYP", "PBE", "PBEsol", "revPBE", "RPBE", "BEEF-vdW", "optB86b-vdW", "optB88-vdW", "PBE+D3", "rev-vdW-DF2", "revPBE+D3", "rVV10", "vdW-DF-cx", "vdW-DF2", "vdW-DF3-opt2"], "note": "The ground state's runs didn't search the filling of the open d or f shell, so a state of lower energy, perhaps with a gap, may have been missed."}], "measured": [{"quantity": "volume", "value": 8.94, "conditions": "at an unlisted temperature", "source": "Huppertz and Haberer, Zeitschrift für Naturforschung B 63, 713, 2008; COD 7209472"}, {"quantity": "a", "value": 4.62, "conditions": "at an unlisted temperature", "source": "Huppertz and Haberer, Zeitschrift für Naturforschung B 63, 713, 2008; COD 7209472"}, {"quantity": "c", "value": 14.509, "conditions": "at an unlisted temperature", "source": "Huppertz and Haberer, Zeitschrift für Naturforschung B 63, 713, 2008; COD 7209472"}], "calculated": {"the local density approximation": [{"method": "LDA", "program": "our DFT code", "values": {"volume": 8.5, "a": 4.558, "c": 14.166}, "minus_measured": {"volume": -0.44, "a": -0.062, "c": -0.343}, "volume_above_measured_percent": -5.0, "magnetic_order": "ferromagnetic", "vCPU_hours": 1.1, "longest_run": "Our DFT code, LDA single point (20 atoms, 540 k-points, spin-polarised): 49 s on 16 vCPUs (Intel Xeon)"}], "GGAs": [{"method": "AM05", "program": "VASP 6.6.1", "values": {"volume": 8.81, "a": 4.597, "c": 14.436}, "minus_measured": {"volume": -0.13, "a": -0.023, "c": -0.073}, "volume_above_measured_percent": -1.5, "magnetic_order": "ferromagnetic"}, {"method": "BLYP", "program": "our DFT code", "values": {"volume": 9.38, "a": 4.675, "c": 14.867}, "minus_measured": {"volume": 0.44, "a": 0.055, "c": 0.358}, "volume_above_measured_percent": 4.9, "magnetic_order": "ferromagnetic", "vCPU_hours": 1.1, "longest_run": "Our DFT code, BLYP single point (40 atoms, 400 k-points, spin-polarised): 53 s on 16 vCPUs (Intel Xeon)"}, {"method": "PBE", "program": "VASP 6.6.1", "values": {"volume": 9.1, "a": 4.637, "c": 14.662}, "minus_measured": {"volume": 0.16, "a": 0.017, "c": 0.153}, "volume_above_measured_percent": 1.8, "magnetic_order": "ferromagnetic"}, {"method": "PBE", "program": "our DFT code", "values": {"volume": 9.1, "a": 4.637, "c": 14.663}, "minus_measured": {"volume": 0.16, "a": 0.017, "c": 0.154}, "volume_above_measured_percent": 1.8, "magnetic_order": "ferromagnetic", "vCPU_hours": 0.96, "longest_run": "Our DFT code, PBE single point (40 atoms, 400 k-points, spin-polarised): 32 s on 16 vCPUs (AMD EPYC)"}, {"method": "PBEsol", "program": "our DFT code", "values": {"volume": 8.77, "a": 4.596, "c": 14.384}, "minus_measured": {"volume": -0.17, "a": -0.024, "c": -0.125}, "volume_above_measured_percent": -1.9, "magnetic_order": "ferromagnetic", "vCPU_hours": 0.77, "longest_run": "Our DFT code, PBEsol single point (40 atoms, 400 k-points, spin-polarised): 30 s on 16 vCPUs (AMD EPYC)"}, {"method": "PBEsol", "program": "VASP 6.6.1", "values": {"volume": 8.78, "a": 4.597, "c": 14.387}, "minus_measured": {"volume": -0.16, "a": -0.023, "c": -0.122}, "volume_above_measured_percent": -1.8, "magnetic_order": "ferromagnetic"}, {"method": "revPBE", "program": "our DFT code", "values": {"volume": 9.3, "a": 4.662, "c": 14.824}, "minus_measured": {"volume": 0.36, "a": 0.042, "c": 0.315}, "volume_above_measured_percent": 4.0, "magnetic_order": "ferromagnetic", "vCPU_hours": 1.1, "longest_run": "Our DFT code, revPBE single point (40 atoms, 400 k-points, spin-polarised): 46 s on 16 vCPUs (AMD EPYC)"}, {"method": "RPBE", "program": "our DFT code", "values": {"volume": 9.38, "a": 4.672, "c": 14.884}, "minus_measured": {"volume": 0.44, "a": 0.052, "c": 0.375}, "volume_above_measured_percent": 4.9, "magnetic_order": "ferromagnetic", "vCPU_hours": 1.0, "longest_run": "Our DFT code, RPBE single point (40 atoms, 400 k-points, spin-polarised): 64 s on 16 vCPUs (AMD EPYC)"}], "GGAs with dispersion forces": [{"method": "BEEF-vdW", "program": "VASP 6.6.1", "values": {"volume": 9.23, "a": 4.657, "c": 14.736}, "minus_measured": {"volume": 0.29, "a": 0.037, "c": 0.227}, "volume_above_measured_percent": 3.2, "magnetic_order": "ferromagnetic"}, {"method": "optB86b-vdW", "program": "VASP 6.6.1", "values": {"volume": 8.92, "a": 4.622, "c": 14.464}, "minus_measured": {"volume": -0.02, "a": 0.002, "c": -0.045}, "volume_above_measured_percent": -0.2, "magnetic_order": "ferromagnetic"}, {"method": "optB88-vdW", "program": "VASP 6.6.1", "values": {"volume": 9.01, "a": 4.632, "c": 14.539}, "minus_measured": {"volume": 0.07, "a": 0.012, "c": 0.03}, "volume_above_measured_percent": 0.7, "magnetic_order": "ferromagnetic"}, {"method": "PBE+D3", "program": "our DFT code", "values": {"volume": 8.93, "a": 4.619, "c": 14.503}, "minus_measured": {"volume": -0.01, "a": -0.001, "c": -0.006}, "volume_above_measured_percent": -0.1, "magnetic_order": "ferromagnetic", "vCPU_hours": 1.2, "longest_run": "Our DFT code, PBE+D3 single point (40 atoms, 400 k-points, spin-polarised): 55 s on 16 vCPUs (AMD EPYC)"}, {"method": "rev-vdW-DF2", "program": "VASP 6.6.1", "values": {"volume": 8.93, "a": 4.623, "c": 14.476}, "minus_measured": {"volume": -0.01, "a": 0.003, "c": -0.033}, "volume_above_measured_percent": -0.1, "magnetic_order": "ferromagnetic"}, {"method": "revPBE+D3", "program": "our DFT code", "values": {"volume": 8.95, "a": 4.625, "c": 14.486}, "minus_measured": {"volume": 0.01, "a": 0.005, "c": -0.023}, "volume_above_measured_percent": 0.1, "magnetic_order": "ferromagnetic", "vCPU_hours": 1.6, "longest_run": "Our DFT code, revPBE+D3 relaxation (10 atoms, 448 k-points, spin-polarised, 7 steps): 67 s on 16 vCPUs (Intel Xeon)"}, {"method": "rVV10", "program": "VASP 6.6.1", "values": {"volume": 9.16, "a": 4.656, "c": 14.643}, "minus_measured": {"volume": 0.22, "a": 0.036, "c": 0.134}, "volume_above_measured_percent": 2.5, "magnetic_order": "ferromagnetic"}, {"method": "vdW-DF-cx", "program": "VASP 6.6.1", "values": {"volume": 8.85, "a": 4.614, "c": 14.396}, "minus_measured": {"volume": -0.09, "a": -0.006, "c": -0.113}, "volume_above_measured_percent": -1.1, "magnetic_order": "ferromagnetic"}, {"method": "vdW-DF2", "program": "VASP 6.6.1", "values": {"volume": 9.52, "a": 4.705, "c": 14.895}, "minus_measured": {"volume": 0.58, "a": 0.085, "c": 0.386}, "volume_above_measured_percent": 6.5, "magnetic_order": "ferromagnetic"}, {"method": "vdW-DF3-opt2", "program": "VASP 6.6.1", "values": {"volume": 8.89, "a": 4.618, "c": 14.442}, "minus_measured": {"volume": -0.05, "a": -0.002, "c": -0.067}, "volume_above_measured_percent": -0.6, "magnetic_order": "ferromagnetic"}], "meta-GGAs": [{"method": "LAK", "program": "VASP 6.6.1", "values": {"volume": 9.17, "a": 4.65, "c": 14.687}, "minus_measured": {"volume": 0.23, "a": 0.03, "c": 0.178}, "volume_above_measured_percent": 2.5, "magnetic_order": "ferromagnetic"}, {"method": "MS2", "program": "VASP 6.6.1", "values": {"volume": 8.97, "a": 4.633, "c": 14.473}, "minus_measured": {"volume": 0.03, "a": 0.013, "c": -0.036}, "volume_above_measured_percent": 0.3, "magnetic_order": "ferromagnetic"}, {"method": "revTPSS", "program": "VASP 6.6.1", "values": {"volume": 8.99, "a": 4.638, "c": 14.474}, "minus_measured": {"volume": 0.05, "a": 0.018, "c": -0.035}, "volume_above_measured_percent": 0.5, "magnetic_order": "ferromagnetic"}, {"method": "r²SCAN", "program": "our DFT code", "values": {"volume": 8.95, "a": 4.62, "c": 14.519}, "minus_measured": {"volume": 0.01, "a": 0.0, "c": 0.01}, "volume_above_measured_percent": 0.1, "magnetic_order": "ferromagnetic", "vCPU_hours": 0.66, "longest_run": "Our DFT code, r²SCAN single point (40 atoms, 128 k-points, spin-polarised): 23 s on 16 vCPUs (AMD EPYC)"}, {"method": "r²SCAN", "program": "VASP 6.6.1", "values": {"volume": 8.94, "a": 4.62, "c": 14.519}, "minus_measured": {"volume": 0.0, "a": 0.0, "c": 0.01}, "volume_above_measured_percent": 0.1, "magnetic_order": "ferromagnetic"}, {"method": "r²SCAN", "program": "ABINIT 10.8.3", "values": {"volume": 8.99, "a": 4.626, "c": 14.545}, "minus_measured": {"volume": 0.05, "a": 0.006, "c": 0.036}, "volume_above_measured_percent": 0.5, "magnetic_order": "ferromagnetic"}, {"method": "r²SCAN+D3", "program": "our DFT code", "values": {"volume": 8.87, "a": 4.611, "c": 14.454}, "minus_measured": {"volume": -0.07, "a": -0.009, "c": -0.055}, "volume_above_measured_percent": -0.8, "magnetic_order": "ferromagnetic", "vCPU_hours": 0.93, "longest_run": "Our DFT code, r²SCAN+D3 relaxation (20 atoms, 256 k-points, spin-polarised, 5 steps): 65 s on 16 vCPUs (Intel Xeon)"}, {"method": "r²SCAN+D4", "program": "our DFT code", "values": {"volume": 8.88, "a": 4.612, "c": 14.468}, "minus_measured": {"volume": -0.06, "a": -0.008, "c": -0.041}, "volume_above_measured_percent": -0.6, "magnetic_order": "ferromagnetic", "vCPU_hours": 0.73, "longest_run": "Our DFT code, r²SCAN+D4 single point (40 atoms, 64 k-points, spin-polarised, light settings): 31 s on 16 vCPUs (Intel Xeon)"}, {"method": "r²SCAN+rVV10", "program": "our DFT code", "values": {"volume": 8.88, "a": 4.614, "c": 14.446}, "minus_measured": {"volume": -0.06, "a": -0.006, "c": -0.063}, "volume_above_measured_percent": -0.7, "magnetic_order": "ferromagnetic", "vCPU_hours": 0.81, "longest_run": "Our DFT code, r²SCAN+rVV10 single point (10 atoms, 8×8×8 k-mesh, spin-polarised): 28 s on 4 vCPUs (Intel Xeon)"}, {"method": "SCAN", "program": "VASP 6.6.1", "values": {"volume": 8.92, "a": 4.615, "c": 14.5}, "minus_measured": {"volume": -0.02, "a": -0.005, "c": -0.009}, "volume_above_measured_percent": -0.3, "magnetic_order": "ferromagnetic"}], "functionals with a Hubbard U": [{"method": "PBE+U", "program": "our DFT code", "values": {"volume": 9.27, "a": 4.663, "c": 14.763}, "minus_measured": {"volume": 0.33, "a": 0.043, "c": 0.254}, "volume_above_measured_percent": 3.6, "magnetic_order": "ferromagnetic", "vCPU_hours": 0.54, "longest_run": "Our DFT code, PBE+U single point (40 atoms, 128 k-points, spin-polarised): 32 s on 16 vCPUs (Intel Xeon)"}, {"method": "r²SCAN+U", "program": "our DFT code", "values": {"volume": 9.0, "a": 4.628, "c": 14.55}, "minus_measured": {"volume": 0.06, "a": 0.008, "c": 0.041}, "volume_above_measured_percent": 0.6, "magnetic_order": "ferromagnetic", "vCPU_hours": 0.67, "longest_run": "Our DFT code, r²SCAN+U single point (20 atoms, 256 k-points, spin-polarised): 92 s on 4 vCPUs (Intel Xeon Platinum 8375C)"}], "hybrid functionals": [{"method": "B3LYP", "program": "our DFT code", "values": {"volume": 9.16, "a": 4.642, "c": 14.728}, "minus_measured": {"volume": 0.22, "a": 0.022, "c": 0.219}, "volume_above_measured_percent": 2.5, "magnetic_order": "ferromagnetic", "vCPU_hours": 2.8, "longest_run": "Our DFT code, B3LYP relaxation (20 atoms, 54 k-points, spin-polarised, 5 steps): 2.2 min on 16 vCPUs (Intel Xeon)"}, {"method": "HSE06", "program": "our DFT code", "values": {"volume": 8.94, "a": 4.609, "c": 14.573}, "minus_measured": {"volume": 0.0, "a": -0.011, "c": 0.064}, "volume_above_measured_percent": 0.0, "magnetic_order": "ferromagnetic", "vCPU_hours": 4.2, "longest_run": "Our DFT code, HSE06 single point (20 atoms, 54 k-points, spin-polarised): 5.2 min on 16 vCPUs (Intel Xeon)"}, {"method": "HSE06+D3", "program": "our DFT code", "values": {"volume": 8.77, "a": 4.59, "c": 14.428}, "minus_measured": {"volume": -0.17, "a": -0.03, "c": -0.081}, "volume_above_measured_percent": -1.9, "magnetic_order": "ferromagnetic", "vCPU_hours": 2.9, "longest_run": "Our DFT code, PBEsol+U search for the lowest filling of the orbitals (20 atoms, 18 k-points, spin-polarised, light settings): 2.0 min on 4 vCPUs (Intel Xeon)"}, {"method": "HSEsol", "program": "our DFT code", "values": {"volume": 8.72, "a": 4.58, "c": 14.398}, "minus_measured": {"volume": -0.22, "a": -0.04, "c": -0.111}, "volume_above_measured_percent": -2.5, "magnetic_order": "ferromagnetic", "vCPU_hours": 9.4, "longest_run": "Our DFT code, HSEsol relaxation (20 atoms, 54 k-points, spin-polarised, 6 steps): 22 min on 16 vCPUs (Intel Xeon)"}, {"method": "PBE0", "program": "our DFT code", "values": {"volume": 8.94, "a": 4.61, "c": 14.567}, "minus_measured": {"volume": 0.0, "a": -0.01, "c": 0.058}, "volume_above_measured_percent": -0.1, "magnetic_order": "ferromagnetic", "vCPU_hours": 3.8, "longest_run": "Our DFT code, PBE0 single point (20 atoms, 54 k-points, spin-polarised): 2.9 min on 16 vCPUs (AMD EPYC)"}, {"method": "r²SCAN0", "program": "our DFT code", "values": {"volume": 8.84, "a": 4.6, "c": 14.476}, "minus_measured": {"volume": -0.1, "a": -0.02, "c": -0.033}, "volume_above_measured_percent": -1.1, "magnetic_order": "ferromagnetic", "vCPU_hours": 3.1, "longest_run": "Our DFT code, r²SCAN0 relaxation (20 atoms, 54 k-points, spin-polarised, 6 steps): 2.4 min on 16 vCPUs (Intel Xeon)"}, {"method": "r²SCANh", "program": "our DFT code", "values": {"volume": 8.91, "a": 4.612, "c": 14.503}, "minus_measured": {"volume": -0.03, "a": -0.008, "c": -0.006}, "volume_above_measured_percent": -0.4, "magnetic_order": "ferromagnetic", "vCPU_hours": 3.1, "longest_run": "Our DFT code, r²SCANh single point (20 atoms, 54 k-points, spin-polarised): 3.0 min on 16 vCPUs (AMD EPYC)"}]}, "without_a_value": [{"methods": ["r²SCAN-L in VASP"], "why": "Our set-up doesn't run it."}, {"methods": ["OFR2 in VASP"], "why": "Our set-up doesn't run it."}]}